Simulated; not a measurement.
{"formula": "CaSnSiO5", "space_group": "C2/c", "property": "permittivity and refractive index", "units": {}, "notes": ["A static permittivity can change greatly with temperature where a phonon is soft.", "The starting structure is a measured one from the Crystallography Open Database, with 16 atoms in the primitive cell.", "A method without structure_from relaxed the crystal itself. Its time sums all of its runs on this crystal, with any search of magnetic orders. A method with structure_from starts from that ground state, whose runs its time leaves out, and so does one with relaxed_again_from, which then relaxes the crystal by its own method. Runs on elements and free atoms, which many crystals share, are mostly left out too. Machines differ, so like runs' times can differ severalfold. K-points are counted before symmetry."], "notes_on_several_methods": [{"methods": ["B3LYP", "HSE06", "HSE06+D3", "HSEsol", "PBE0", "r²SCAN0", "r²SCANh"], "note": "The force constants come from a coarser k-mesh than usual, and are corrected by the change that r²SCAN shows between the two."}, {"methods": ["B3LYP", "HSE06", "HSE06+D3", "HSEsol", "PBE0", "r²SCANh"], "note": "Those differ slightly, which adds to the error of any difference between the runs, and can by itself fail a check."}], "caution": "Some of these results are doubtful; see the notes after them.", "measured": [{"quantity": "static permittivity", "value": 11.4, "conditions": "on a polycrystal", "source": "quoted by Kamutzki et al., arXiv:2104.06727, 2021"}], "calculated": {"GGAs": [{"method": "BLYP", "program": "our DFT code", "structure_from": "BLYP", "calculation": "the dielectric response", "values": {"static permittivity": 18.8}, "details": {"static permittivity": "a mean over directions, with 16.3 along a, 9.6 across it in the plane of a and b, and 30.5 normal to that of the calculated C2/c cell"}, "minus_measured": {"static permittivity": 7.4}, "vCPU_hours": 0.089, "longest_run": "Our DFT code, BLYP DFPT Γ-point phonons, permittivity and Born charges with their ground state (16 atoms, 45 k-points, further k-points of its own for the field's response): 20 s on 16 vCPUs (Intel Xeon)"}, {"method": "PBE", "program": "our DFT code", "structure_from": "PBE", "calculation": "the dielectric response", "caution": "Some of these results are doubtful; see the notes after them.", "values": {"static permittivity": 20.0}, "details": {"static permittivity": "a mean over directions, with 17.3 along a, 9.5 across it in the plane of a and b, and 33.3 normal to that of the calculated C2/c cell"}, "minus_measured": {"static permittivity": 8.6}, "vCPU_hours": 0.3, "longest_run": "Our DFT code, PBE DFPT Γ-point phonons, permittivity and Born charges with their ground state (16 atoms, 48 k-points, 4×4×4 k-mesh for the field's response in a reduced basis, 384-point k-mesh for the sum of the electric susceptibility): 68 s on 16 vCPUs (AMD EPYC)", "notes_on_the_results": {"notes": ["No mean frequency of the polar vibrations is given, since the lowest vibration came out imaginary.", "The lowest frequency is too near zero to tell whether the crystal would distort, since for such a vibration a real one under 23 cm⁻¹ can't be told from an imaginary one."]}}, {"method": "revPBE", "program": "our DFT code", "structure_from": "revPBE", "calculation": "the dielectric response", "values": {"static permittivity": 18.1}, "details": {"static permittivity": "a mean over directions, with 16.5 along a, 9.66 across it in the plane of a and b, and 28 normal to that of the calculated C2/c cell"}, "minus_measured": {"static permittivity": 6.7}, "vCPU_hours": 0.071, "longest_run": "Our DFT code, revPBE DFPT Γ-point phonons, permittivity and Born charges with their ground state (16 atoms, 48 k-points, further k-points of its own for the field's response): 16 s on 16 vCPUs (AMD EPYC)"}, {"method": "RPBE", "program": "our DFT code", "structure_from": "RPBE", "calculation": "the dielectric response", "values": {"static permittivity": 17.6}, "details": {"static permittivity": "a mean over directions, with 16.5 along a, 9.72 across it in the plane of a and b, and 26.6 normal to that of the calculated C2/c cell"}, "minus_measured": {"static permittivity": 6.2}, "vCPU_hours": 0.062, "longest_run": "Our DFT code, RPBE DFPT Γ-point phonons, permittivity and Born charges with their ground state (16 atoms, 45 k-points, further k-points of its own for the field's response): 14 s on 16 vCPUs (AMD EPYC)"}], "GGAs with dispersion forces": [{"method": "PBE+D3", "program": "our DFT code", "structure_from": "PBE+D3", "calculation": "the dielectric response", "caution": "Some of these results are doubtful; see the notes after them.", "values": {"static permittivity": 22.4}, "details": {"static permittivity": "a mean over directions, with 18.9 along a, 9.38 across it in the plane of a and b, and 38.8 normal to that of the calculated C2/c cell"}, "minus_measured": {"static permittivity": 11.0}, "vCPU_hours": 0.42, "longest_run": "Our DFT code, PBE+D3 DFPT Γ-point phonons, permittivity and Born charges with their ground state (16 atoms, 48 k-points, 4×4×4 k-mesh for the field's response in a reduced basis, 384-point k-mesh for the sum of the electric susceptibility): 94 s on 16 vCPUs (AMD EPYC)", "notes_on_the_results": {"notes": ["No mean frequency of the polar vibrations is given, since the lowest vibration came out imaginary.", "The lowest frequency is too near zero to tell whether the crystal would distort, since for such a vibration a real one under 23 cm⁻¹ can't be told from an imaginary one."]}}, {"method": "revPBE+D3", "program": "our DFT code", "structure_from": "revPBE+D3", "calculation": "the dielectric response", "values": {"static permittivity": 21.1}, "details": {"static permittivity": "a mean over directions, with 18.2 along a, 9.39 across it in the plane of a and b, and 35.6 normal to that of the calculated C2/c cell"}, "minus_measured": {"static permittivity": 9.7}, "vCPU_hours": 0.067, "longest_run": "Our DFT code, revPBE+D3 DFPT Γ-point phonons, permittivity and Born charges with their ground state (16 atoms, 48 k-points, further k-points of its own for the field's response): 15 s on 16 vCPUs (AMD EPYC)"}], "meta-GGAs": [{"method": "r²SCAN", "program": "our DFT code", "structure_from": "r²SCAN", "calculation": "the dielectric response", "caution": "Some of these results are doubtful; see the notes after them.", "values": {"static permittivity": 18.3}, "details": {"static permittivity": "a mean over directions, with 15.9 along a, 8.55 across it in the plane of a and b, and 30.3 normal to that of the calculated C2/c cell"}, "minus_measured": {"static permittivity": 6.9}, "vCPU_hours": 0.12, "longest_run": "Our DFT code, r²SCAN DFPT Γ-point phonons, permittivity and Born charges with their ground state (16 atoms, 48 k-points, further k-points of its own for the field's response): 27 s on 16 vCPUs (AMD EPYC)"}, {"method": "r²SCAN", "program": "VASP 6.6.1", "structure_from": "r²SCAN", "calculation": "the dielectric response", "notes": ["VASP calculated the response to a field from finite fields, and the vibrations at Γ from displacements in r²SCAN, for the crystal as our DFT code relaxed it."], "caution": "Some of these results are doubtful; see the notes after them.", "values": {"static permittivity": 17.8}, "details": {"static permittivity": "a mean over directions, with 15.7 along a, 8.59 across it in the plane of a and b, and 29.2 normal to that of the calculated C2/c cell"}, "minus_measured": {"static permittivity": 6.4}}, {"method": "r²SCAN+D3", "program": "our DFT code", "structure_from": "r²SCAN+D3", "calculation": "the dielectric response", "caution": "Some of these results are doubtful; see the notes after them.", "values": {"static permittivity": 19.2}, "details": {"static permittivity": "a mean over directions, with 16.7 along a, 8.49 across it in the plane of a and b, and 32.4 normal to that of the calculated C2/c cell"}, "minus_measured": {"static permittivity": 7.8}, "vCPU_hours": 0.17, "longest_run": "Our DFT code, r²SCAN+D3 DFPT Γ-point phonons, permittivity and Born charges with their ground state (16 atoms, 48 k-points, further k-points of its own for the field's response): 39 s on 16 vCPUs (Intel Xeon)"}, {"method": "r²SCAN+D4", "program": "our DFT code", "structure_from": "r²SCAN+D4", "calculation": "the dielectric response", "caution": "Some of these results are doubtful; see the notes after them.", "values": {"static permittivity": 18.9}, "details": {"static permittivity": "a mean over directions, with 16.4 along a, 8.51 across it in the plane of a and b, and 32 normal to that of the calculated C2/c cell"}, "minus_measured": {"static permittivity": 7.5}, "vCPU_hours": 0.42, "longest_run": "Our DFT code, r²SCAN+D4 finite-difference Γ-point phonons with their ground state (16 atoms, 48 k-points): 77 s on 16 vCPUs (Intel Xeon)"}, {"method": "r²SCAN+rVV10", "program": "our DFT code", "structure_from": "r²SCAN+rVV10", "calculation": "the dielectric response", "caution": "Some of these results are doubtful; see the notes after them.", "values": {"static permittivity": 19.2}, "details": {"static permittivity": "a mean over directions, with 16.7 along a, 8.51 across it in the plane of a and b, and 32.4 normal to that of the calculated C2/c cell"}, "minus_measured": {"static permittivity": 7.8}, "vCPU_hours": 0.37, "longest_run": "Our DFT code, r²SCAN+rVV10 finite-difference Γ-point phonons with their ground state (16 atoms, 48 k-points): 61 s on 16 vCPUs (AMD EPYC)"}], "hybrid functionals": [{"method": "B3LYP", "program": "our DFT code", "structure_from": "B3LYP", "calculation": "the dielectric response", "caution": "Some of these results are doubtful; see the notes after them.", "values": {"static permittivity": 16.1}, "details": {"static permittivity": "a mean over directions, with 14.2 along a, 8.66 across it in the plane of a and b, and 25.5 normal to that of the calculated C2/c cell"}, "minus_measured": {"static permittivity": 4.7}, "vCPU_hours": 5.4, "longest_run": "Our DFT code, B3LYP DFPT Γ-point phonons with their ground state (16 atoms, 3×3×3 k-mesh): 15 min on 16 vCPUs (Intel Xeon)"}, {"method": "HSE06", "program": "our DFT code", "structure_from": "HSE06", "calculation": "the dielectric response", "caution": "Some of these results are doubtful; see the notes after them.", "values": {"static permittivity": 16.5}, "details": {"static permittivity": "a mean over directions, with 14.7 along a, 8.48 across it in the plane of a and b, and 26.4 normal to that of the calculated C2/c cell"}, "minus_measured": {"static permittivity": 5.1}, "vCPU_hours": 2.9, "longest_run": "Our DFT code, HSE06 DFPT permittivity and Born charges with their ground state (16 atoms, 16 k-points): 5.8 min on 16 vCPUs (Intel Xeon)"}, {"method": "HSE06+D3", "program": "our DFT code", "structure_from": "HSE06+D3", "calculation": "the dielectric response", "caution": "Some of these results are doubtful; see the notes after them.", "values": {"static permittivity": 18.4}, "details": {"static permittivity": "a mean over directions, with 16 along a, 8.33 across it in the plane of a and b, and 30.9 normal to that of the calculated C2/c cell"}, "minus_measured": {"static permittivity": 7.0}, "vCPU_hours": 3.6, "longest_run": "Our DFT code, HSE06 DFPT permittivity and Born charges with their ground state (16 atoms, 16 k-points): 5.7 min on 16 vCPUs (Intel Xeon)"}, {"method": "HSEsol", "program": "our DFT code", "structure_from": "HSEsol", "calculation": "the dielectric response", "caution": "Some of these results are doubtful; see the notes after them.", "values": {"static permittivity": 19.3}, "details": {"static permittivity": "a mean over directions, with 16.2 along a, 8.39 across it in the plane of a and b, and 33.3 normal to that of the calculated C2/c cell"}, "minus_measured": {"static permittivity": 7.9}, "vCPU_hours": 4.7, "longest_run": "Our DFT code, HSEsol DFPT Γ-point phonons with their ground state (16 atoms, 3×3×3 k-mesh): 11 min on 16 vCPUs (AMD EPYC)", "notes_on_the_results": {"notes": ["No mean frequency of the polar vibrations is given, since the lowest vibration came out imaginary.", "The lowest frequency is too near zero to tell whether the crystal would distort, since for such a vibration a real one under 23 cm⁻¹ can't be told from an imaginary one."]}}, {"method": "PBE0", "program": "our DFT code", "structure_from": "PBE0", "calculation": "the dielectric response", "caution": "Some of these results are doubtful; see the notes after them.", "values": {"static permittivity": 16.6}, "details": {"static permittivity": "a mean over directions, with 14.7 along a, 8.46 across it in the plane of a and b, and 26.7 normal to that of the calculated C2/c cell"}, "minus_measured": {"static permittivity": 5.2}, "vCPU_hours": 4.8, "longest_run": "Our DFT code, PBE0 DFPT Γ-point phonons with their ground state (16 atoms, 3×3×3 k-mesh): 13 min on 16 vCPUs (AMD EPYC)"}, {"method": "r²SCAN0", "program": "our DFT code", "structure_from": "r²SCAN0", "calculation": "the dielectric response", "values": {"static permittivity": 16.0}, "details": {"static permittivity": "a mean over directions, with 14.2 along a, 7.98 across it in the plane of a and b, and 25.7 normal to that of the calculated C2/c cell"}, "minus_measured": {"static permittivity": 4.6}, "vCPU_hours": 7.2, "longest_run": "Our DFT code, r²SCAN0 DFPT Γ-point phonons with their ground state (16 atoms, 3×3×3 k-mesh): 23 min on 16 vCPUs (Intel Xeon)"}, {"method": "r²SCANh", "program": "our DFT code", "structure_from": "r²SCANh", "calculation": "the dielectric response", "caution": "Some of these results are doubtful; see the notes after them.", "values": {"static permittivity": 17.1}, "details": {"static permittivity": "a mean over directions, with 15.1 along a, 8.29 across it in the plane of a and b, and 28 normal to that of the calculated C2/c cell"}, "minus_measured": {"static permittivity": 5.7}, "vCPU_hours": 7.4, "longest_run": "Our DFT code, r²SCANh DFPT Γ-point phonons with their ground state (16 atoms, 3×3×3 k-mesh): 24 min on 16 vCPUs (Intel Xeon)"}]}, "without_a_value": [{"methods": ["the dielectric response, on LDA in our DFT code", "the dielectric response, on PBEsol in our DFT code"], "why": "It ran, and gave no value of this that we count. Its report says: The static permittivity is too unsure to count as a result."}], "notes_on_the_results": {"notes_on_several_methods": [{"methods": ["r²SCAN", "r²SCAN+D3", "r²SCAN+D4", "r²SCAN+rVV10"], "note": "The lowest frequency is too near zero to tell whether the crystal would distort, since for such a vibration a real one under 20 cm⁻¹ can't be told from an imaginary one."}, {"methods": ["B3LYP", "HSE06", "HSE06+D3", "HSEsol", "PBE0", "r²SCANh"], "note": "The field's k-mesh was a little too coarse. So the response is corrected by two thirds of the change that r²SCAN shows from that mesh to a converged one, since HSE06's electronic permittivity changed by about that share in our tests."}]}}